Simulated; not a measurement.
{"formula": "PbCl2", "space_group": "Pnma", "property": "formation and cohesive energy", "units": {"formation energy": "eV per atom", "cohesive energy": "eV per atom"}, "notes": ["A measured enthalpy of formation is usually for about 298 K, and from the elements in their standard states. It includes zero-point motion and the heat that the compound and its elements take up from 0 K, which a calculated formation energy leaves out.", "The measured volume is a single paper's, mostly at room temperature, and other papers' can differ from it by 1 or 2%.", "The starting structure is a measured one from the Crystallography Open Database, with 12 atoms in the primitive cell.", "A method without structure_from relaxed the crystal itself. Its time sums all of its runs on this crystal, with any search of magnetic orders. A method with structure_from starts from that ground state, whose runs its time leaves out, and so does one with relaxed_again_from, which then relaxes the crystal by its own method. Runs on elements and free atoms, which many crystals share, are mostly left out too. Machines differ, so like runs' times can differ severalfold. K-points are counted before symmetry."], "measured": [{"quantity": "enthalpy of formation", "value": -1.242, "conditions": "at 298 K, taken here to be of the form with space group Pnma", "source": "quoted on the web site sci.rmutp.ac.th"}, {"quantity": "cohesive energy", "value": 2.75, "conditions": "as an enthalpy, which we made from the first enthalpy of formation above and the elements' measured enthalpies of atomisation at 298 K", "source": "for the elements, Cox et al., CODATA Key Values for Thermodynamics, 1989", "remark": "Vibrations, and the free atoms' spin–orbit coupling, usually put such a value below the cohesive energy that is calculated without them, most of all with light or with heavy elements."}], "calculated": {"learned potentials": [{"method": "MACE-MPA-0 (a learned potential that was trained on PBE), at its own relaxed structure and not DFT's", "program": "UPET 0.3.1; MACE 0.3.16; ASE 3.30", "values": {"formation energy": -1.151}, "minus_measured": {"formation energy": 0.091}, "vCPU_hours": 0.3, "longest_run": "The learned potentials MACE-MPA-0, PET-MAD, PET-OMat and PET-OMATPES, relaxation in each (20 atoms): 53 s on 4 vCPUs (AMD EPYC)", "time_is_shared_with": ["PET-MAD", "PET-OMATPES", "PET-OMat"]}, {"method": "PET-MAD (a learned potential that was trained on r²SCAN), at its own relaxed structure and not DFT's", "program": "UPET 0.3.1; MACE 0.3.16; ASE 3.30", "values": {"formation energy": -1.408}, "minus_measured": {"formation energy": -0.166}, "vCPU_hours": 0.3, "longest_run": "The learned potentials MACE-MPA-0, PET-MAD, PET-OMat and PET-OMATPES, relaxation in each (20 atoms): 53 s on 4 vCPUs (AMD EPYC)", "time_is_shared_with": ["PET-OMATPES", "PET-OMat", "MACE-MPA-0"]}, {"method": "PET-OMat (a learned potential that was trained on PBE), at its own relaxed structure and not DFT's", "program": "UPET 0.3.1; MACE 0.3.16; ASE 3.30", "values": {"formation energy": -1.152}, "minus_measured": {"formation energy": 0.09}, "vCPU_hours": 0.3, "longest_run": "The learned potentials MACE-MPA-0, PET-MAD, PET-OMat and PET-OMATPES, relaxation in each (20 atoms): 53 s on 4 vCPUs (AMD EPYC)", "time_is_shared_with": ["PET-MAD", "PET-OMATPES", "MACE-MPA-0"]}, {"method": "PET-OMATPES (a learned potential that was trained on r²SCAN), at its own relaxed structure and not DFT's", "program": "UPET 0.3.1; MACE 0.3.16; ASE 3.30", "values": {"formation energy": -1.383}, "minus_measured": {"formation energy": -0.141}, "vCPU_hours": 0.3, "longest_run": "The learned potentials MACE-MPA-0, PET-MAD, PET-OMat and PET-OMATPES, relaxation in each (20 atoms): 53 s on 4 vCPUs (AMD EPYC)", "time_is_shared_with": ["PET-MAD", "PET-OMat", "MACE-MPA-0"]}], "the local density approximation": [{"method": "LDA", "program": "our DFT code", "notes": ["Its PAW files were made for PBE, and in tests two programs' LDA formation energies typically differed by 0.01 eV per atom, and by 0.02 in oxides."], "values": {"formation energy": -1.337}, "minus_measured": {"formation energy": -0.095}, "volume_above_measured_percent": -6.5, "vCPU_hours": 0.1, "longest_run": "Our DFT code, LDA relaxation (12 atoms, 45 k-points, 8 steps): 20 s on 4 vCPUs (AMD EPYC)"}], "GGAs": [{"method": "BLYP", "program": "our DFT code", "values": {"formation energy": -1.258}, "minus_measured": {"formation energy": -0.016}, "volume_above_measured_percent": 108.1, "vCPU_hours": 0.32, "longest_run": "Our DFT code, BLYP relaxation, unconverged (12 atoms, 45 k-points, 30 steps): 1.8 min on 4 vCPUs (AMD EPYC)", "notes_on_the_results": {"notes": ["Its relaxed structure has space group Cmce."]}}, {"method": "PBE", "program": "VASP 6.6.1", "values": {"formation energy": -1.186}, "minus_measured": {"formation energy": 0.056}, "volume_above_measured_percent": 9.0}, {"method": "PBE", "program": "our DFT code", "values": {"formation energy": -1.196}, "minus_measured": {"formation energy": 0.046}, "volume_above_measured_percent": 8.9, "vCPU_hours": 0.12, "longest_run": "Our DFT code, PBE relaxation (12 atoms, 45 k-points, 9 steps): 25 s on 4 vCPUs (AMD EPYC)"}, {"method": "PBEsol", "program": "our DFT code", "values": {"formation energy": -1.202}, "minus_measured": {"formation energy": 0.04}, "volume_above_measured_percent": -1.2, "vCPU_hours": 0.13, "longest_run": "Our DFT code, PBEsol relaxation (12 atoms, 45 k-points, 7 steps): 20 s on 4 vCPUs (AMD EPYC)"}, {"method": "PBEsol", "program": "VASP 6.6.1", "values": {"formation energy": -1.192}, "minus_measured": {"formation energy": 0.05}, "volume_above_measured_percent": -1.1}, {"method": "revPBE", "program": "our DFT code", "values": {"formation energy": -1.153}, "minus_measured": {"formation energy": 0.089}, "volume_above_measured_percent": 67.3, "vCPU_hours": 0.2, "longest_run": "Our DFT code, revPBE relaxation, unconverged (12 atoms, 45 k-points, 30 steps): 1.8 min on 4 vCPUs (AMD EPYC)", "notes_on_the_results": {"notes": ["Its relaxed structure has space group Cmce, to within 0.1 Å."]}}, {"method": "RPBE", "program": "our DFT code", "values": {"formation energy": -1.177}, "minus_measured": {"formation energy": 0.065}, "volume_above_measured_percent": 60.9, "vCPU_hours": 0.24, "longest_run": "Our DFT code, RPBE relaxation, unconverged (12 atoms, 45 k-points, 30 steps): 1.9 min on 4 vCPUs (AMD EPYC)", "notes_on_the_results": {"notes": ["Its relaxed structure has space group Cmce."]}}], "GGAs with dispersion forces": [{"method": "BEEF-vdW", "program": "VASP 6.6.1", "values": {"formation energy": -1.332}, "minus_measured": {"formation energy": -0.09}, "volume_above_measured_percent": 12.5}, {"method": "optB86b-vdW", "program": "VASP 6.6.1", "values": {"formation energy": -1.366}, "minus_measured": {"formation energy": -0.124}, "volume_above_measured_percent": 0.4}, {"method": "optB88-vdW", "program": "VASP 6.6.1", "values": {"formation energy": -1.41}, "minus_measured": {"formation energy": -0.168}, "volume_above_measured_percent": 2.2}, {"method": "PBE+D3", "program": "our DFT code", "values": {"formation energy": -1.31}, "minus_measured": {"formation energy": -0.068}, "volume_above_measured_percent": 1.2, "vCPU_hours": 0.14, "longest_run": "Our DFT code, PBE+D3 relaxation (12 atoms, 45 k-points, 7 steps): 18 s on 4 vCPUs (AMD EPYC)"}, {"method": "rev-vdW-DF2", "program": "VASP 6.6.1", "values": {"formation energy": -1.335}, "minus_measured": {"formation energy": -0.093}, "volume_above_measured_percent": 1.1}, {"method": "revPBE+D3", "program": "our DFT code", "values": {"formation energy": -1.334}, "minus_measured": {"formation energy": -0.092}, "volume_above_measured_percent": 1.0, "vCPU_hours": 0.12, "longest_run": "Our DFT code, revPBE+D3 relaxation (12 atoms, 45 k-points, 7 steps): 20 s on 4 vCPUs (AMD EPYC)"}, {"method": "rVV10", "program": "VASP 6.6.1", "values": {"formation energy": -1.392}, "minus_measured": {"formation energy": -0.15}, "volume_above_measured_percent": 2.8}, {"method": "vdW-DF-cx", "program": "VASP 6.6.1", "values": {"formation energy": -1.307}, "minus_measured": {"formation energy": -0.065}, "volume_above_measured_percent": -1.3}, {"method": "vdW-DF2", "program": "VASP 6.6.1", "values": {"formation energy": -1.468}, "minus_measured": {"formation energy": -0.226}, "volume_above_measured_percent": 12.0}, {"method": "vdW-DF3-opt2", "program": "VASP 6.6.1", "values": {"formation energy": -1.359}, "minus_measured": {"formation energy": -0.117}, "volume_above_measured_percent": 0.0}, {"method": "BEEF-vdW, with its ensemble's spread", "program": "VASP 6.6.1", "relaxed_again_from": "r²SCAN+rVV10", "uncertainty_of_the_calculation": {"formation energy": 0.18}, "values": {"formation energy": -1.332}, "minus_measured": {"formation energy": -0.09}}], "meta-GGAs": [{"method": "LAK", "program": "VASP 6.6.1", "values": {"formation energy": -1.58}, "minus_measured": {"formation energy": -0.338}, "volume_above_measured_percent": 7.2}, {"method": "MS2", "program": "VASP 6.6.1", "values": {"formation energy": -1.189}, "minus_measured": {"formation energy": 0.053}, "volume_above_measured_percent": 1.9}, {"method": "revTPSS", "program": "VASP 6.6.1", "notes": ["In our tests this functional took one or more elements, which it isn't run on, to energies that seem too low by over 0.1 eV per atom. A compound could do the same."], "values": {"formation energy": -1.171}, "minus_measured": {"formation energy": 0.071}, "volume_above_measured_percent": 2.0}, {"method": "r²SCAN", "program": "our DFT code", "values": {"formation energy": -1.399, "cohesive energy": 3.2}, "minus_measured": {"formation energy": -0.157, "cohesive energy": 0.45}, "volume_above_measured_percent": 3.1, "vCPU_hours": 0.26, "longest_run": "Our DFT code, r²SCAN relaxation (12 atoms, 45 k-points, 7 steps): 31 s on 4 vCPUs (AMD EPYC)"}, {"method": "r²SCAN", "program": "VASP 6.6.1", "values": {"formation energy": -1.391, "cohesive energy": 3.18}, "minus_measured": {"formation energy": -0.149, "cohesive energy": 0.43}, "volume_above_measured_percent": 3.1}, {"method": "r²SCAN", "program": "ABINIT 10.8.3", "values": {"formation energy": -1.399}, "minus_measured": {"formation energy": -0.157}, "volume_above_measured_percent": 3.1}, {"method": "r²SCAN+D3", "program": "our DFT code", "values": {"formation energy": -1.455}, "minus_measured": {"formation energy": -0.213}, "volume_above_measured_percent": 0.4, "vCPU_hours": 0.23, "longest_run": "Our DFT code, r²SCAN+D3 relaxation (12 atoms, 45 k-points, 7 steps): 32 s on 4 vCPUs (AMD EPYC)"}, {"method": "r²SCAN+D4", "program": "our DFT code", "values": {"formation energy": -1.452}, "minus_measured": {"formation energy": -0.21}, "volume_above_measured_percent": 1.5, "vCPU_hours": 0.25, "longest_run": "Our DFT code, r²SCAN+D4 relaxation (12 atoms, 45 k-points, 7 steps): 31 s on 4 vCPUs (AMD EPYC)"}, {"method": "r²SCAN+rVV10", "program": "our DFT code", "values": {"formation energy": -1.464, "cohesive energy": 3.37}, "minus_measured": {"formation energy": -0.222, "cohesive energy": 0.62}, "volume_above_measured_percent": -0.5, "vCPU_hours": 0.48, "longest_run": "Our DFT code, r²SCAN+rVV10 single point (12 atoms, 45 k-points, spin-polarised): 54 s on 4 vCPUs (AMD EPYC)"}, {"method": "r²SCAN-L", "program": "VASP 6.6.1", "notes": ["In our tests this functional took one or more elements, which it isn't run on, to energies that seem too low by over 0.1 eV per atom. A compound could do the same."], "values": {"formation energy": -1.392}, "minus_measured": {"formation energy": -0.15}, "volume_above_measured_percent": 2.8}, {"method": "SCAN", "program": "VASP 6.6.1", "values": {"formation energy": -1.328}, "minus_measured": {"formation energy": -0.086}, "volume_above_measured_percent": 1.9}, {"method": "r²SCAN+rVV10, corrected for spin–orbit coupling", "program": "our DFT code", "structure_from": "r²SCAN+rVV10", "spin_orbit_shift_from": {"formation energy": "r²SCAN+rVV10+SOC in our DFT code", "cohesive energy": "r²SCAN+rVV10+SOC in our DFT code"}, "values": {"formation energy": -1.356}, "minus_measured": {"formation energy": -0.114}, "vCPU_hours": 1.4, "longest_run": "Our DFT code, r²SCAN+rVV10+SOC single point with band energies (12 atoms, 24 k-points, with a search for the band edges over many further k-points): 4.7 min on 16 vCPUs (AMD EPYC)"}, {"method": "r²SCAN, corrected for spin–orbit coupling", "program": "our DFT code", "structure_from": "r²SCAN", "spin_orbit_shift_from": {"formation energy": "r²SCAN+SOC in our DFT code", "cohesive energy": "r²SCAN+SOC in our DFT code"}, "values": {"formation energy": -1.29}, "minus_measured": {"formation energy": -0.048}, "vCPU_hours": 1.9, "longest_run": "Our DFT code, r²SCAN+SOC single point with band energies (12 atoms, 24 k-points, with a search for the band edges over many further k-points): 6.6 min on 16 vCPUs (Intel Xeon)"}], "hybrid functionals": [{"method": "B3LYP", "program": "our DFT code", "values": {"formation energy": -1.301}, "minus_measured": {"formation energy": -0.059}, "volume_above_measured_percent": 17.1, "vCPU_hours": 1.1, "longest_run": "Our DFT code, B3LYP relaxation (12 atoms, 8 k-points, 9 steps): 2.0 min on 16 vCPUs (AMD EPYC)"}, {"method": "HSE06", "program": "our DFT code", "values": {"formation energy": -1.23}, "minus_measured": {"formation energy": 0.012}, "volume_above_measured_percent": 7.0, "vCPU_hours": 1.5, "longest_run": "Our DFT code, HSE06 relaxation (12 atoms, 8 k-points, 7 steps): 2.6 min on 16 vCPUs (AMD EPYC)"}, {"method": "HSE06", "program": "VASP 6.6.1", "values": {"formation energy": -1.229}, "minus_measured": {"formation energy": 0.013}, "volume_above_measured_percent": 5.9}, {"method": "HSE06+D3", "program": "our DFT code", "values": {"formation energy": -1.334}, "minus_measured": {"formation energy": -0.092}, "volume_above_measured_percent": -1.7, "vCPU_hours": 0.97, "longest_run": "Our DFT code, HSE06+D3 relaxation (12 atoms, 12 k-points, 4 steps): 67 s on 16 vCPUs (AMD EPYC)"}, {"method": "HSEsol", "program": "our DFT code", "values": {"formation energy": -1.239}, "minus_measured": {"formation energy": 0.003}, "volume_above_measured_percent": -0.5, "vCPU_hours": 1.2, "longest_run": "Our DFT code, HSEsol single point with band energies (12 atoms, 30 k-points, bands at 5 k-points): 2.0 min on 16 vCPUs (Intel Xeon)"}, {"method": "PBE0", "program": "our DFT code", "values": {"formation energy": -1.247}, "minus_measured": {"formation energy": -0.005}, "volume_above_measured_percent": 6.3, "vCPU_hours": 1.6, "longest_run": "Our DFT code, PBE0 relaxation (12 atoms, 8 k-points, 7 steps): 3.8 min on 16 vCPUs (AMD EPYC)"}, {"method": "r²SCAN0", "program": "our DFT code", "values": {"formation energy": -1.396}, "minus_measured": {"formation energy": -0.154}, "volume_above_measured_percent": 2.9, "vCPU_hours": 1.4, "longest_run": "Our DFT code, r²SCAN0 relaxation (12 atoms, 8 k-points, 6 steps): 3.8 min on 16 vCPUs (Intel Xeon)"}, {"method": "r²SCANh", "program": "our DFT code", "values": {"formation energy": -1.397}, "minus_measured": {"formation energy": -0.155}, "volume_above_measured_percent": 3.0, "vCPU_hours": 0.74, "longest_run": "Our DFT code, r²SCANh relaxation (12 atoms, 8 k-points, 4 steps): 74 s on 16 vCPUs (Intel Xeon)"}, {"method": "HSE06, corrected for spin–orbit coupling", "program": "our DFT code", "structure_from": "HSE06", "spin_orbit_shift_from": {"formation energy": "r²SCAN+SOC in our DFT code"}, "values": {"formation energy": -1.123}, "minus_measured": {"formation energy": 0.119}, "vCPU_hours": 4.8, "longest_run": "Our DFT code, HSE06+SOC single point with band energies (12 atoms, 18 k-points, bands at 4 k-points): 13 min on 16 vCPUs (AMD EPYC)"}], "the RPA": [{"method": "RPA", "program": "VASP 6.6.1", "structure_from": "r²SCAN+rVV10", "uncertainty_of_the_calculation": {"formation energy": 0.03, "cohesive energy": 0.05}, "notes": ["The RPA's orbitals, r²SCAN's and not PBEsol's, were chosen here partly because they matched measured energies and volumes slightly better, in tests that may have included this crystal."], "values": {"formation energy": -1.35, "cohesive energy": 3.12}, "minus_measured": {"formation energy": -0.11, "cohesive energy": 0.37}}], "quantum Monte Carlo and coupled clusters": [{"method": "diffusion Monte Carlo", "program": "QMCPACK 4.4.0; Quantum ESPRESSO 7.5", "structure_from": "r²SCAN+rVV10", "uncertainty_of_the_calculation": {"cohesive energy": 0.09}, "notes": ["In our tests, compounds of Ga, Ge, In, Sn, Pb and Bi, whose pseudopotentials have the outer d shell in the core, were bound from 0.5 eV too strongly to 1.2 too weakly for each such atom, so the cohesive energy of PbCl₂ may be off by up to 0.40 eV per atom, beyond its error.", "Spin–orbit coupling, which is left out, lowers the free atoms by about 0.50 eV per atom, by measured or calculated levels, so the cohesive energy of PbCl₂ is too high by up to about that much, here and in a functional alike."], "values": {"cohesive energy": 3.37}, "minus_measured": {"cohesive energy": 0.62}}]}, "without_a_value": [{"methods": ["AM05 in VASP"], "why": "It ran, and gave no value of this that we count. Its report says: Elemental Cl couldn't be calculated in AM05, so there is no formation energy."}, {"methods": ["OFR2 in VASP"], "why": "Our set-up doesn't run it."}, {"methods": ["AFQMC on cohesion"], "why": "Our set-up doesn't run it: Its cell has over 96 electrons to be walked, which is too many for the memory that a run is given here, in the larger basis that a cohesive energy needs."}]}